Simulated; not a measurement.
{"formula": "Hg3Se2Br2", "space_group": "C2/m", "property": "cell", "units": {"volume": "Å³ per atom", "a": "Å", "b": "Å", "c": "Å", "β": "degrees"}, "notes": ["The measured volume is a single paper's, mostly at room temperature, and other papers' can differ from it by 1 or 2%.", "A calculated cell leaves out zero-point and thermal expansion, unless its method names them.", "The starting structure is a measured one from the Crystallography Open Database, with 28 atoms in the primitive cell.", "The measured cell has been carried to the calculated one's setting, which needn't be its paper's.", "A method without structure_from relaxed the crystal itself. Its time sums all of its runs on this crystal, with any search of magnetic orders. A method with structure_from starts from that ground state, whose runs its time leaves out, and so does one with relaxed_again_from, which then relaxes the crystal by its own method. Runs on elements and free atoms, which many crystals share, are mostly left out too. Machines differ, so like runs' times can differ severalfold. K-points are counted before symmetry."], "caution": "Some of these results are doubtful; see the notes after them.", "measured": [{"quantity": "volume", "value": 28.79, "conditions": "at an unlisted temperature", "source": "Journal of Alloys and Compounds 365, 121, 2004; COD 1532891"}, {"quantity": "a", "value": 17.529, "conditions": "at an unlisted temperature", "source": "Journal of Alloys and Compounds 365, 121, 2004; COD 1532891"}, {"quantity": "b", "value": 9.408, "conditions": "at an unlisted temperature", "source": "Journal of Alloys and Compounds 365, 121, 2004; COD 1532891"}, {"quantity": "c", "value": 9.775, "conditions": "at an unlisted temperature", "source": "Journal of Alloys and Compounds 365, 121, 2004; COD 1532891"}, {"quantity": "β", "value": 90.49, "conditions": "at an unlisted temperature", "source": "Journal of Alloys and Compounds 365, 121, 2004; COD 1532891"}], "calculated": {"the local density approximation": [{"method": "LDA", "program": "our DFT code", "values": {"volume": 27.16, "a": 16.938, "b": 9.062, "c": 9.909, "β": 90.85}, "minus_measured": {"volume": -1.63, "a": -0.591, "b": -0.346, "c": 0.134, "β": 0.36}, "volume_above_measured_percent": -5.7, "vCPU_hours": 0.51, "longest_run": "Our DFT code, LDA single point with band energies (28 atoms, 18 k-points, bands at 10 k-points): 85 s on 4 vCPUs (Intel Xeon)"}], "GGAs": [{"method": "AM05", "program": "VASP 6.6.1", "values": {"volume": 30.63, "a": 18.682, "b": 9.515, "c": 9.651, "β": 90.59}, "minus_measured": {"volume": 1.84, "a": 1.153, "b": 0.107, "c": -0.124, "β": 0.1}, "volume_above_measured_percent": 6.4}, {"method": "BLYP", "program": "our DFT code", "caution": "Some of these results are doubtful; see the notes after them.", "values": {"volume": 36.49}, "minus_measured": {"volume": 7.7}, "volume_above_measured_percent": 26.8, "vCPU_hours": 0.73, "longest_run": "Our DFT code, BLYP relaxation (28 atoms, 18 k-points, 13 steps): 67 s on 16 vCPUs (AMD EPYC)"}, {"method": "PBE", "program": "VASP 6.6.1", "values": {"volume": 32.2, "a": 19.104, "b": 9.659, "c": 9.774, "β": 90.51}, "minus_measured": {"volume": 3.41, "a": 1.575, "b": 0.251, "c": -0.001, "β": 0.02}, "volume_above_measured_percent": 11.9}, {"method": "PBE", "program": "our DFT code", "values": {"volume": 32.15, "a": 19.018, "b": 9.674, "c": 9.788, "β": 90.54}, "minus_measured": {"volume": 3.36, "a": 1.489, "b": 0.266, "c": 0.013, "β": 0.05}, "volume_above_measured_percent": 11.7, "vCPU_hours": 0.52, "longest_run": "Our DFT code, PBE relaxation (28 atoms, 18 k-points, 12 steps): 31 s on 16 vCPUs (AMD EPYC)"}, {"method": "PBEsol", "program": "our DFT code", "values": {"volume": 28.85, "a": 17.35, "b": 9.355, "c": 9.956, "β": 90.84}, "minus_measured": {"volume": 0.06, "a": -0.179, "b": -0.053, "c": 0.181, "β": 0.35}, "volume_above_measured_percent": 0.2, "vCPU_hours": 0.5, "longest_run": "Our DFT code, PBEsol relaxation (28 atoms, 18 k-points, 10 steps): 38 s on 16 vCPUs (Intel Xeon)"}, {"method": "PBEsol", "program": "VASP 6.6.1", "values": {"volume": 28.84, "a": 17.371, "b": 9.349, "c": 9.947, "β": 90.9}, "minus_measured": {"volume": 0.05, "a": -0.158, "b": -0.059, "c": 0.172, "β": 0.41}, "volume_above_measured_percent": 0.2}, {"method": "revPBE", "program": "our DFT code", "caution": "Some of these results are doubtful; see the notes after them.", "values": {"volume": 37.88}, "minus_measured": {"volume": 9.09}, "volume_above_measured_percent": 31.6, "vCPU_hours": 0.72, "longest_run": "Our DFT code, revPBE relaxation (28 atoms, 18 k-points, 16 steps): 66 s on 16 vCPUs (AMD EPYC)"}, {"method": "RPBE", "program": "our DFT code", "caution": "Some of these results are doubtful; see the notes after them.", "values": {"volume": 39.71}, "minus_measured": {"volume": 10.92}, "volume_above_measured_percent": 38.0, "vCPU_hours": 0.88, "longest_run": "Our DFT code, RPBE relaxation (28 atoms, 18 k-points, 17 steps): 1.9 min on 16 vCPUs (AMD EPYC)"}], "GGAs with dispersion forces": [{"method": "BEEF-vdW", "program": "VASP 6.6.1", "values": {"volume": 32.9, "a": 18.902, "b": 9.734, "c": 10.014, "β": 90.47}, "minus_measured": {"volume": 4.11, "a": 1.373, "b": 0.326, "c": 0.239, "β": -0.02}, "volume_above_measured_percent": 14.3}, {"method": "optB86b-vdW", "program": "VASP 6.6.1", "values": {"volume": 29.19, "a": 17.525, "b": 9.329, "c": 9.999, "β": 90.6}, "minus_measured": {"volume": 0.4, "a": -0.004, "b": -0.079, "c": 0.224, "β": 0.11}, "volume_above_measured_percent": 1.4}, {"method": "optB88-vdW", "program": "VASP 6.6.1", "values": {"volume": 29.89, "a": 17.748, "b": 9.407, "c": 10.026, "β": 90.58}, "minus_measured": {"volume": 1.1, "a": 0.219, "b": -0.001, "c": 0.251, "β": 0.09}, "volume_above_measured_percent": 3.8}, {"method": "PBE+D3", "program": "our DFT code", "values": {"volume": 29.07, "a": 17.568, "b": 9.311, "c": 9.951, "β": 90.57}, "minus_measured": {"volume": 0.28, "a": 0.039, "b": -0.097, "c": 0.176, "β": 0.08}, "volume_above_measured_percent": 1.0, "vCPU_hours": 0.56, "longest_run": "Our DFT code, PBE+D3 relaxation (28 atoms, 18 k-points, 10 steps): 66 s on 16 vCPUs (Intel Xeon)"}, {"method": "rev-vdW-DF2", "program": "VASP 6.6.1", "values": {"volume": 29.43, "a": 17.608, "b": 9.359, "c": 10.002, "β": 90.62}, "minus_measured": {"volume": 0.64, "a": 0.079, "b": -0.049, "c": 0.227, "β": 0.13}, "volume_above_measured_percent": 2.2}, {"method": "revPBE+D3", "program": "our DFT code", "values": {"volume": 28.45, "a": 17.433, "b": 9.15, "c": 9.987, "β": 90.36}, "minus_measured": {"volume": -0.34, "a": -0.096, "b": -0.258, "c": 0.212, "β": -0.13}, "volume_above_measured_percent": -1.2, "vCPU_hours": 0.51, "longest_run": "Our DFT code, revPBE+D3 relaxation (28 atoms, 18 k-points, 9 steps): 36 s on 16 vCPUs (AMD EPYC)"}, {"method": "rVV10", "program": "VASP 6.6.1", "values": {"volume": 30.2, "a": 17.756, "b": 9.429, "c": 10.101, "β": 90.61}, "minus_measured": {"volume": 1.41, "a": 0.227, "b": 0.021, "c": 0.326, "β": 0.12}, "volume_above_measured_percent": 4.9}, {"method": "vdW-DF-cx", "program": "VASP 6.6.1", "values": {"volume": 28.68, "a": 17.409, "b": 9.247, "c": 9.978, "β": 90.64}, "minus_measured": {"volume": -0.11, "a": -0.12, "b": -0.161, "c": 0.203, "β": 0.15}, "volume_above_measured_percent": -0.4}, {"method": "vdW-DF2", "program": "VASP 6.6.1", "values": {"volume": 33.67, "a": 18.75, "b": 9.83, "c": 10.229, "β": 90.59}, "minus_measured": {"volume": 4.88, "a": 1.221, "b": 0.422, "c": 0.454, "β": 0.1}, "volume_above_measured_percent": 17.0}, {"method": "vdW-DF3-opt2", "program": "VASP 6.6.1", "values": {"volume": 29.1, "a": 17.52, "b": 9.302, "c": 10, "β": 90.62}, "minus_measured": {"volume": 0.31, "a": -0.009, "b": -0.106, "c": 0.225, "β": 0.13}, "volume_above_measured_percent": 1.1}], "meta-GGAs": [{"method": "LAK", "program": "VASP 6.6.1", "values": {"volume": 31.86, "a": 18.369, "b": 9.744, "c": 9.969, "β": 90.51}, "minus_measured": {"volume": 3.07, "a": 0.84, "b": 0.336, "c": 0.194, "β": 0.02}, "volume_above_measured_percent": 10.7}, {"method": "MS2", "program": "VASP 6.6.1", "values": {"volume": 29.91, "a": 17.749, "b": 9.506, "c": 9.927, "β": 90.67}, "minus_measured": {"volume": 1.12, "a": 0.22, "b": 0.098, "c": 0.152, "β": 0.18}, "volume_above_measured_percent": 3.9}, {"method": "OFR2", "program": "VASP 6.6.1", "values": {"volume": 28.87, "a": 17.513, "b": 9.329, "c": 9.896, "β": 90.68}, "minus_measured": {"volume": 0.08, "a": -0.016, "b": -0.079, "c": 0.121, "β": 0.19}, "volume_above_measured_percent": 0.3}, {"method": "revTPSS", "program": "VASP 6.6.1", "values": {"volume": 30.19, "a": 17.757, "b": 9.553, "c": 9.967, "β": 90.78}, "minus_measured": {"volume": 1.4, "a": 0.228, "b": 0.145, "c": 0.192, "β": 0.29}, "volume_above_measured_percent": 4.9}, {"method": "r²SCAN", "program": "our DFT code", "values": {"volume": 30.21, "a": 17.902, "b": 9.53, "c": 9.918, "β": 90.61}, "minus_measured": {"volume": 1.42, "a": 0.373, "b": 0.122, "c": 0.143, "β": 0.12}, "volume_above_measured_percent": 5.0, "vCPU_hours": 0.89, "longest_run": "Our DFT code, r²SCAN single point with band energies (28 atoms, 18 k-points, bands at 51 k-points): 63 s on 16 vCPUs (Intel Xeon)"}, {"method": "r²SCAN", "program": "VASP 6.6.1", "values": {"volume": 30.2, "a": 17.921, "b": 9.53, "c": 9.902, "β": 90.61}, "minus_measured": {"volume": 1.41, "a": 0.392, "b": 0.122, "c": 0.127, "β": 0.12}, "volume_above_measured_percent": 4.9}, {"method": "r²SCAN", "program": "ABINIT 10.8.3", "values": {"volume": 30.21, "a": 17.875, "b": 9.519, "c": 9.943, "β": 90.64}, "minus_measured": {"volume": 1.42, "a": 0.346, "b": 0.111, "c": 0.168, "β": 0.15}, "volume_above_measured_percent": 5.0}, {"method": "r²SCAN+D3", "program": "our DFT code", "values": {"volume": 29.13, "a": 17.603, "b": 9.382, "c": 9.878, "β": 90.56}, "minus_measured": {"volume": 0.34, "a": 0.074, "b": -0.026, "c": 0.103, "β": 0.07}, "volume_above_measured_percent": 1.2, "vCPU_hours": 0.43, "longest_run": "Our DFT code, r²SCAN+D3 single point with band energies (28 atoms, 18 k-points, bands at 51 k-points): 24 s on 16 vCPUs (AMD EPYC)"}, {"method": "r²SCAN+D4", "program": "our DFT code", "values": {"volume": 29.41, "a": 17.678, "b": 9.422, "c": 9.888, "β": 90.57}, "minus_measured": {"volume": 0.62, "a": 0.149, "b": 0.014, "c": 0.113, "β": 0.08}, "volume_above_measured_percent": 2.2, "vCPU_hours": 0.59, "longest_run": "Our DFT code, r²SCAN+D4 relaxation (28 atoms, 18 k-points, 8 steps): 43 s on 16 vCPUs (Intel Xeon)"}, {"method": "r²SCAN+rVV10", "program": "our DFT code", "values": {"volume": 28.88, "a": 17.515, "b": 9.339, "c": 9.889, "β": 90.53}, "minus_measured": {"volume": 0.09, "a": -0.014, "b": -0.069, "c": 0.114, "β": 0.04}, "volume_above_measured_percent": 0.3, "vCPU_hours": 0.61, "longest_run": "Our DFT code, r²SCAN+rVV10 relaxation (28 atoms, 50 k-points, 2 steps): 48 s on 16 vCPUs (Intel Xeon)"}, {"method": "r²SCAN-L", "program": "VASP 6.6.1", "values": {"volume": 30.43, "a": 17.901, "b": 9.545, "c": 9.974, "β": 90.69}, "minus_measured": {"volume": 1.64, "a": 0.372, "b": 0.137, "c": 0.199, "β": 0.2}, "volume_above_measured_percent": 5.7}, {"method": "SCAN", "program": "VASP 6.6.1", "values": {"volume": 29.85, "a": 17.978, "b": 9.473, "c": 9.816, "β": 90.53}, "minus_measured": {"volume": 1.06, "a": 0.449, "b": 0.065, "c": 0.041, "β": 0.04}, "volume_above_measured_percent": 3.7}], "hybrid functionals": [{"method": "B3LYP", "program": "our DFT code", "caution": "Some of these results are doubtful; see the notes after them.", "values": {"volume": 34.48}, "minus_measured": {"volume": 5.69}, "volume_above_measured_percent": 19.8, "vCPU_hours": 3.8, "longest_run": "Our DFT code, B3LYP relaxation (28 atoms, 9 k-points, 14 steps): 3.6 min on 32 vCPUs (AMD EPYC)"}, {"method": "HSE06", "program": "our DFT code", "values": {"volume": 31.76, "a": 18.103, "b": 9.845, "c": 9.981, "β": 90.85}, "minus_measured": {"volume": 2.97, "a": 0.574, "b": 0.437, "c": 0.206, "β": 0.36}, "volume_above_measured_percent": 10.3, "vCPU_hours": 3.9, "longest_run": "Our DFT code, HSE06 relaxation (28 atoms, 9 k-points, 11 steps): 3.7 min on 32 vCPUs (Intel Xeon)"}, {"method": "HSE06", "program": "VASP 6.6.1", "values": {"volume": 31.66, "a": 18.175, "b": 9.711, "c": 10.047, "β": 91.1}, "minus_measured": {"volume": 2.87, "a": 0.646, "b": 0.303, "c": 0.272, "β": 0.61}, "volume_above_measured_percent": 10.0}, {"method": "HSE06+D3", "program": "our DFT code", "values": {"volume": 28.1, "a": 17.384, "b": 9.214, "c": 9.824, "β": 90.58}, "minus_measured": {"volume": -0.69, "a": -0.145, "b": -0.194, "c": 0.049, "β": 0.09}, "volume_above_measured_percent": -2.4, "vCPU_hours": 1.8, "longest_run": "Our DFT code, HSE06+D3 relaxation (28 atoms, 9 k-points, 7 steps): 86 s on 32 vCPUs (AMD EPYC)"}, {"method": "HSEsol", "program": "our DFT code", "values": {"volume": 29.05, "a": 17.522, "b": 9.411, "c": 9.866, "β": 90.78}, "minus_measured": {"volume": 0.26, "a": -0.007, "b": 0.003, "c": 0.091, "β": 0.29}, "volume_above_measured_percent": 0.9, "vCPU_hours": 19, "longest_run": "Our DFT code, HSEsol relaxation (28 atoms, 9 k-points, 9 steps): 28 min on 32 vCPUs (Intel Xeon)"}, {"method": "PBE0", "program": "our DFT code", "values": {"volume": 31.53, "a": 18.089, "b": 9.794, "c": 9.967, "β": 90.8}, "minus_measured": {"volume": 2.74, "a": 0.56, "b": 0.386, "c": 0.192, "β": 0.31}, "volume_above_measured_percent": 9.5, "vCPU_hours": 3.1, "longest_run": "Our DFT code, PBE0 relaxation (28 atoms, 9 k-points, 11 steps): 3.2 min on 32 vCPUs (AMD EPYC)"}, {"method": "r²SCAN0", "program": "our DFT code", "values": {"volume": 30.06, "a": 17.909, "b": 9.542, "c": 9.851, "β": 90.63}, "minus_measured": {"volume": 1.27, "a": 0.38, "b": 0.134, "c": 0.076, "β": 0.14}, "volume_above_measured_percent": 4.4, "vCPU_hours": 3.1, "longest_run": "Our DFT code, r²SCAN0 relaxation (28 atoms, 9 k-points, 5 steps): 2.4 min on 32 vCPUs (AMD EPYC)"}, {"method": "r²SCANh", "program": "our DFT code", "values": {"volume": 30.16, "a": 17.901, "b": 9.541, "c": 9.888, "β": 90.63}, "minus_measured": {"volume": 1.37, "a": 0.372, "b": 0.133, "c": 0.113, "β": 0.14}, "volume_above_measured_percent": 4.8, "vCPU_hours": 3.3, "longest_run": "Our DFT code, r²SCANh single point with band energies (28 atoms, 15 k-points, bands at 3 k-points): 2.9 min on 32 vCPUs (Intel Xeon)"}]}, "notes_on_the_results": {"notes_on_several_methods": [{"methods": ["BLYP", "revPBE", "RPBE", "B3LYP"], "note": "Its relaxation moved far from the starting structure, so its bonding may differ from the real crystal's."}]}}